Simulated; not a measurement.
{"formula": "HgIn2Te4", "space_group": "I-4", "property": "cell", "units": {"volume": "Å³ per atom", "a": "Å", "c": "Å"}, "notes": ["The measured volume is a single paper's, mostly at room temperature, and other papers' can differ from it by 1 or 2%.", "A calculated cell leaves out zero-point and thermal expansion, unless its method names them.", "The starting structure is a measured one from the Crystallography Open Database, with 7 atoms in the primitive cell.", "Two orderings of Hg and In have been reported. This is the one in I-4, and the one in I-42m is calculated apart.", "A method without structure_from relaxed the crystal itself. Its time sums all of its runs on this crystal, with any search of magnetic orders. A method with structure_from starts from that ground state, whose runs its time leaves out, and so does one with relaxed_again_from, which then relaxes the crystal by its own method. Runs on elements and free atoms, which many crystals share, are mostly left out too. Machines differ, so like runs' times can differ severalfold. K-points are counted before symmetry."], "measured": [{"quantity": "volume", "value": 33.81, "conditions": "at an unlisted temperature", "source": "Hahn et al., Zeitschrift für anorganische und allgemeine Chemie 279, 241, 1955; COD 1537380"}, {"quantity": "a", "value": 6.186, "conditions": "at an unlisted temperature", "source": "Hahn et al., Zeitschrift für anorganische und allgemeine Chemie 279, 241, 1955; COD 1537380"}, {"quantity": "c", "value": 12.37, "conditions": "at an unlisted temperature", "source": "Hahn et al., Zeitschrift für anorganische und allgemeine Chemie 279, 241, 1955; COD 1537380"}], "calculated": {"the local density approximation": [{"method": "LDA", "program": "our DFT code", "values": {"volume": 33.14, "a": 6.152, "c": 12.261}, "minus_measured": {"volume": -0.67, "a": -0.034, "c": -0.109}, "volume_above_measured_percent": -2.0, "vCPU_hours": 0.09, "longest_run": "Our DFT code, LDA relaxation (7 atoms, 75 k-points, 6 steps): 21 s on 4 vCPUs (AMD EPYC)"}], "GGAs": [{"method": "AM05", "program": "VASP 6.6.1", "values": {"volume": 35.47, "a": 6.301, "c": 12.505}, "minus_measured": {"volume": 1.66, "a": 0.115, "c": 0.135}, "volume_above_measured_percent": 4.9}, {"method": "BLYP", "program": "our DFT code", "values": {"volume": 41.08, "a": 6.634, "c": 13.068}, "minus_measured": {"volume": 7.27, "a": 0.448, "c": 0.698}, "volume_above_measured_percent": 21.5, "vCPU_hours": 0.099, "longest_run": "Our DFT code, BLYP relaxation (7 atoms, 75 k-points, 7 steps): 26 s on 4 vCPUs (AMD EPYC)"}, {"method": "PBE", "program": "VASP 6.6.1", "values": {"volume": 37.22, "a": 6.408, "c": 12.691}, "minus_measured": {"volume": 3.41, "a": 0.222, "c": 0.321}, "volume_above_measured_percent": 10.1}, {"method": "PBE", "program": "our DFT code", "values": {"volume": 37.25, "a": 6.41, "c": 12.692}, "minus_measured": {"volume": 3.44, "a": 0.224, "c": 0.322}, "volume_above_measured_percent": 10.2, "vCPU_hours": 0.08, "longest_run": "Our DFT code, PBE single point with band energies (7 atoms, 5×5×5 k-mesh, bands at 80 k-points): 17 s on 4 vCPUs (AMD EPYC)"}, {"method": "PBEsol", "program": "our DFT code", "values": {"volume": 34.39, "a": 6.232, "c": 12.398}, "minus_measured": {"volume": 0.58, "a": 0.046, "c": 0.028}, "volume_above_measured_percent": 1.7, "vCPU_hours": 0.094, "longest_run": "Our DFT code, PBEsol relaxation (7 atoms, 75 k-points, 7 steps): 24 s on 4 vCPUs (AMD EPYC)"}, {"method": "PBEsol", "program": "VASP 6.6.1", "values": {"volume": 34.44, "a": 6.249, "c": 12.347}, "minus_measured": {"volume": 0.63, "a": 0.063, "c": -0.023}, "volume_above_measured_percent": 1.9}, {"method": "revPBE", "program": "our DFT code", "values": {"volume": 39.14, "a": 6.527, "c": 12.861}, "minus_measured": {"volume": 5.33, "a": 0.341, "c": 0.491}, "volume_above_measured_percent": 15.8, "vCPU_hours": 0.11, "longest_run": "Our DFT code, revPBE relaxation (7 atoms, 75 k-points, 7 steps): 26 s on 4 vCPUs (AMD EPYC)"}, {"method": "RPBE", "program": "our DFT code", "values": {"volume": 39.88, "a": 6.572, "c": 12.926}, "minus_measured": {"volume": 6.07, "a": 0.386, "c": 0.556}, "volume_above_measured_percent": 17.9, "vCPU_hours": 0.081, "longest_run": "Our DFT code, RPBE relaxation (7 atoms, 75 k-points, 7 steps): 24 s on 4 vCPUs (AMD EPYC)"}], "GGAs with dispersion forces": [{"method": "BEEF-vdW", "program": "VASP 6.6.1", "values": {"volume": 38.16, "a": 6.465, "c": 12.783}, "minus_measured": {"volume": 4.35, "a": 0.279, "c": 0.413}, "volume_above_measured_percent": 12.9}, {"method": "optB86b-vdW", "program": "VASP 6.6.1", "values": {"volume": 35.35, "a": 6.291, "c": 12.503}, "minus_measured": {"volume": 1.54, "a": 0.105, "c": 0.133}, "volume_above_measured_percent": 4.5}, {"method": "optB88-vdW", "program": "VASP 6.6.1", "values": {"volume": 36.22, "a": 6.342, "c": 12.609}, "minus_measured": {"volume": 2.41, "a": 0.156, "c": 0.239}, "volume_above_measured_percent": 7.1}, {"method": "PBE+D3", "program": "our DFT code", "values": {"volume": 34.65, "a": 6.246, "c": 12.432}, "minus_measured": {"volume": 0.84, "a": 0.06, "c": 0.062}, "volume_above_measured_percent": 2.5, "vCPU_hours": 0.081, "longest_run": "Our DFT code, PBE+D3 single point with band energies (7 atoms, 5×5×5 k-mesh, bands at 80 k-points): 21 s on 4 vCPUs (AMD EPYC)"}, {"method": "rev-vdW-DF2", "program": "VASP 6.6.1", "values": {"volume": 35.55, "a": 6.302, "c": 12.529}, "minus_measured": {"volume": 1.74, "a": 0.116, "c": 0.159}, "volume_above_measured_percent": 5.1}, {"method": "revPBE+D3", "program": "our DFT code", "values": {"volume": 33.96, "a": 6.204, "c": 12.351}, "minus_measured": {"volume": 0.15, "a": 0.018, "c": -0.019}, "volume_above_measured_percent": 0.4, "vCPU_hours": 0.078, "longest_run": "Our DFT code, revPBE+D3 single point with band energies (7 atoms, 5×5×5 k-mesh, bands at 80 k-points): 16 s on 4 vCPUs (AMD EPYC)"}, {"method": "rVV10", "program": "VASP 6.6.1", "values": {"volume": 36.79, "a": 6.371, "c": 12.689}, "minus_measured": {"volume": 2.98, "a": 0.185, "c": 0.319}, "volume_above_measured_percent": 8.8}, {"method": "vdW-DF-cx", "program": "VASP 6.6.1", "values": {"volume": 34.63, "a": 6.26, "c": 12.372}, "minus_measured": {"volume": 0.82, "a": 0.074, "c": 0.002}, "volume_above_measured_percent": 2.4}, {"method": "vdW-DF2", "program": "VASP 6.6.1", "values": {"volume": 40.64, "a": 6.595, "c": 13.081}, "minus_measured": {"volume": 6.83, "a": 0.409, "c": 0.711}, "volume_above_measured_percent": 20.2}, {"method": "vdW-DF3-opt2", "program": "VASP 6.6.1", "values": {"volume": 35.25, "a": 6.283, "c": 12.5}, "minus_measured": {"volume": 1.44, "a": 0.097, "c": 0.13}, "volume_above_measured_percent": 4.2}], "meta-GGAs": [{"method": "LAK", "program": "VASP 6.6.1", "values": {"volume": 38.69, "a": 6.495, "c": 12.839}, "minus_measured": {"volume": 4.88, "a": 0.309, "c": 0.469}, "volume_above_measured_percent": 14.4}, {"method": "MS2", "program": "VASP 6.6.1", "values": {"volume": 35.17, "a": 6.282, "c": 12.479}, "minus_measured": {"volume": 1.36, "a": 0.096, "c": 0.109}, "volume_above_measured_percent": 4.0}, {"method": "revTPSS", "program": "VASP 6.6.1", "values": {"volume": 35.57, "a": 6.312, "c": 12.498}, "minus_measured": {"volume": 1.76, "a": 0.126, "c": 0.128}, "volume_above_measured_percent": 5.2}, {"method": "r²SCAN", "program": "our DFT code", "values": {"volume": 36.26, "a": 6.356, "c": 12.567}, "minus_measured": {"volume": 2.45, "a": 0.17, "c": 0.197}, "volume_above_measured_percent": 7.2, "vCPU_hours": 0.13, "longest_run": "Our DFT code, r²SCAN relaxation (7 atoms, 75 k-points, 6 steps): 25 s on 4 vCPUs (Intel Xeon Platinum 8259CL)"}, {"method": "r²SCAN", "program": "VASP 6.6.1", "values": {"volume": 36.24, "a": 6.353, "c": 12.573}, "minus_measured": {"volume": 2.43, "a": 0.167, "c": 0.203}, "volume_above_measured_percent": 7.2}, {"method": "r²SCAN", "program": "ABINIT 10.8.3", "values": {"volume": 36.25, "a": 6.354, "c": 12.568}, "minus_measured": {"volume": 2.44, "a": 0.168, "c": 0.198}, "volume_above_measured_percent": 7.2}, {"method": "r²SCAN+D3", "program": "our DFT code", "values": {"volume": 35.29, "a": 6.294, "c": 12.471}, "minus_measured": {"volume": 1.48, "a": 0.108, "c": 0.101}, "volume_above_measured_percent": 4.4, "vCPU_hours": 0.16, "longest_run": "Our DFT code, r²SCAN+D3 single point with band energies (7 atoms, 5×5×5 k-mesh, bands at 80 k-points): 49 s on 4 vCPUs (AMD EPYC)"}, {"method": "r²SCAN+D4", "program": "our DFT code", "values": {"volume": 35.56, "a": 6.311, "c": 12.497}, "minus_measured": {"volume": 1.75, "a": 0.125, "c": 0.127}, "volume_above_measured_percent": 5.2, "vCPU_hours": 0.17, "longest_run": "Our DFT code, r²SCAN+D4 single point with band energies (7 atoms, 5×5×5 k-mesh, bands at 80 k-points): 50 s on 4 vCPUs (AMD EPYC)"}, {"method": "r²SCAN+rVV10", "program": "our DFT code", "values": {"volume": 35.14, "a": 6.284, "c": 12.457}, "minus_measured": {"volume": 1.33, "a": 0.098, "c": 0.087}, "volume_above_measured_percent": 3.9, "vCPU_hours": 0.18, "longest_run": "Our DFT code, r²SCAN+rVV10 relaxation (7 atoms, 75 k-points, 6 steps): 29 s on 4 vCPUs (AMD EPYC)"}, {"method": "SCAN", "program": "VASP 6.6.1", "values": {"volume": 35.49, "a": 6.301, "c": 12.515}, "minus_measured": {"volume": 1.68, "a": 0.115, "c": 0.145}, "volume_above_measured_percent": 5.0}], "hybrid functionals": [{"method": "B3LYP", "program": "our DFT code", "values": {"volume": 39.12, "a": 6.528, "c": 12.852}, "minus_measured": {"volume": 5.31, "a": 0.342, "c": 0.482}, "volume_above_measured_percent": 15.7, "vCPU_hours": 0.48, "longest_run": "Our DFT code, r²SCAN single point with band energies (7 atoms, 75 k-points, bands at 80 k-points): 43 s on 4 vCPUs (AMD EPYC)"}, {"method": "HSE06", "program": "our DFT code", "values": {"volume": 36.2, "a": 6.355, "c": 12.549}, "minus_measured": {"volume": 2.39, "a": 0.169, "c": 0.179}, "volume_above_measured_percent": 7.1, "vCPU_hours": 0.45, "longest_run": "Our DFT code, HSE06 relaxation (7 atoms, 32 k-points, 4 steps): 35 s on 16 vCPUs (Intel Xeon)"}, {"method": "HSE06", "program": "VASP 6.6.1", "values": {"volume": 36.13, "a": 6.353, "c": 12.531}, "minus_measured": {"volume": 2.32, "a": 0.167, "c": 0.161}, "volume_above_measured_percent": 6.9}, {"method": "HSE06+D3", "program": "our DFT code", "values": {"volume": 33.34, "a": 6.171, "c": 12.258}, "minus_measured": {"volume": -0.47, "a": -0.015, "c": -0.112}, "volume_above_measured_percent": -1.4, "vCPU_hours": 0.5, "longest_run": "Our DFT code, HSE06+D3 relaxation (7 atoms, 32 k-points, 6 steps): 36 s on 16 vCPUs (AMD EPYC)"}, {"method": "HSEsol", "program": "our DFT code", "values": {"volume": 34.43, "a": 6.244, "c": 12.36}, "minus_measured": {"volume": 0.62, "a": 0.058, "c": -0.01}, "volume_above_measured_percent": 1.8, "vCPU_hours": 2.0, "longest_run": "Our DFT code, HSEsol relaxation (7 atoms, 32 k-points, 5 steps): 5.4 min on 16 vCPUs (Intel Xeon)"}, {"method": "PBE0", "program": "our DFT code", "values": {"volume": 36.11, "a": 6.35, "c": 12.54}, "minus_measured": {"volume": 2.3, "a": 0.164, "c": 0.17}, "volume_above_measured_percent": 6.8, "vCPU_hours": 0.63, "longest_run": "Our DFT code, PBE0 single point with band energies (7 atoms, 75 k-points, bands at 4 k-points): 61 s on 16 vCPUs (AMD EPYC)"}, {"method": "r²SCAN0", "program": "our DFT code", "values": {"volume": 35.68, "a": 6.326, "c": 12.484}, "minus_measured": {"volume": 1.87, "a": 0.14, "c": 0.114}, "volume_above_measured_percent": 5.5, "vCPU_hours": 0.59, "longest_run": "Our DFT code, r²SCAN0 relaxation (7 atoms, 32 k-points, 5 steps): 48 s on 16 vCPUs (AMD EPYC)"}, {"method": "r²SCANh", "program": "our DFT code", "values": {"volume": 36.04, "a": 6.344, "c": 12.535}, "minus_measured": {"volume": 2.23, "a": 0.158, "c": 0.165}, "volume_above_measured_percent": 6.6, "vCPU_hours": 0.65, "longest_run": "Our DFT code, r²SCANh single point with band energies (7 atoms, 75 k-points, bands at 4 k-points): 58 s on 16 vCPUs (AMD EPYC)"}]}, "without_a_value": [{"methods": ["r²SCAN-L in VASP"], "why": "Our set-up doesn't run it."}, {"methods": ["OFR2 in VASP"], "why": "Our set-up doesn't run it."}]}